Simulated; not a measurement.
{"formula": "LuPd3", "space_group": "Pm-3m", "property": "Sommerfeld coefficient", "units": {"Sommerfeld coefficient": "mJ/(mol K²)"}, "notes": ["A measured coefficient includes the enhancement of the electrons' mass by phonons and by spin fluctuations.", "The measured volume is a single paper's, mostly at room temperature, and other papers' can differ from it by 1 or 2%.", "A value from a ground state's bands leaves out spin–orbit coupling.", "The starting structure is a measured one from the Crystallography Open Database, with 4 atoms in the primitive cell.", "A method without structure_from relaxed the crystal itself. Its time sums all of its runs on this crystal, with any search of magnetic orders. A method with structure_from starts from that ground state, whose runs its time leaves out, and so does one with relaxed_again_from, which then relaxes the crystal by its own method. Runs on elements and free atoms, which many crystals share, are mostly left out too. Machines differ, so like runs' times can differ severalfold. K-points are counted before symmetry."], "measured": [{"quantity": "Sommerfeld coefficient", "value": 3.5, "conditions": "give or take 0.5, from 2 to 8 K, by relaxation calorimetry, on a polycrystal", "source": "Le et al., arXiv:1011.2160, 2010"}], "calculated": {"the local density approximation": [{"method": "LDA's bands alone, averaged over about 0.1 eV", "program": "our DFT code", "values": {"Sommerfeld coefficient": 5.83}, "minus_measured": {"Sommerfeld coefficient": 2.33}, "volume_above_measured_percent": -4.0, "vCPU_hours": 0.036, "longest_run": "Our DFT code, LDA relaxation (4 atoms, 3,456 k-points, 4 steps): 11 s on 4 vCPUs (AMD EPYC)"}], "GGAs": [{"method": "AM05's bands alone, averaged over about 0.1 eV", "program": "VASP 6.6.1", "values": {"Sommerfeld coefficient": 6.25}, "minus_measured": {"Sommerfeld coefficient": 2.75}, "volume_above_measured_percent": -0.8}, {"method": "BLYP's bands alone, averaged over about 0.1 eV", "program": "our DFT code", "values": {"Sommerfeld coefficient": 4.53}, "minus_measured": {"Sommerfeld coefficient": 1.03}, "volume_above_measured_percent": 10.4, "vCPU_hours": 0.032, "longest_run": "Our DFT code, BLYP relaxation (4 atoms, 2,916 k-points, 4 steps): 7 s on 4 vCPUs (AMD EPYC)"}, {"method": "PBE's bands alone, averaged over about 0.1 eV", "program": "VASP 6.6.1", "values": {"Sommerfeld coefficient": 5.7}, "minus_measured": {"Sommerfeld coefficient": 2.2}, "volume_above_measured_percent": 4.7}, {"method": "PBE's bands alone, averaged over about 0.1 eV", "program": "our DFT code", "values": {"Sommerfeld coefficient": 5.73}, "minus_measured": {"Sommerfeld coefficient": 2.23}, "volume_above_measured_percent": 4.5, "vCPU_hours": 0.032, "longest_run": "Our DFT code, PBE relaxation (4 atoms, 3,456 k-points, 4 steps): 8 s on 4 vCPUs (AMD EPYC)"}, {"method": "PBEsol's bands alone, averaged over about 0.1 eV", "program": "our DFT code", "values": {"Sommerfeld coefficient": 5.95}, "minus_measured": {"Sommerfeld coefficient": 2.45}, "volume_above_measured_percent": -0.9, "vCPU_hours": 0.038, "longest_run": "Our DFT code, PBEsol relaxation (4 atoms, 3,456 k-points, 5 steps): 10 s on 4 vCPUs (AMD EPYC)"}, {"method": "PBEsol's bands alone, averaged over about 0.1 eV", "program": "VASP 6.6.1", "values": {"Sommerfeld coefficient": 6.27}, "minus_measured": {"Sommerfeld coefficient": 2.77}, "volume_above_measured_percent": -0.6}, {"method": "revPBE's bands alone, averaged over about 0.1 eV", "program": "our DFT code", "values": {"Sommerfeld coefficient": 5.49}, "minus_measured": {"Sommerfeld coefficient": 1.99}, "volume_above_measured_percent": 6.8, "vCPU_hours": 0.033, "longest_run": "Our DFT code, revPBE relaxation (4 atoms, 3,456 k-points, 4 steps): 8 s on 4 vCPUs (AMD EPYC)"}, {"method": "RPBE's bands alone, averaged over about 0.1 eV", "program": "our DFT code", "values": {"Sommerfeld coefficient": 5.4}, "minus_measured": {"Sommerfeld coefficient": 1.9}, "volume_above_measured_percent": 7.8, "vCPU_hours": 0.039, "longest_run": "Our DFT code, RPBE relaxation (4 atoms, 3,456 k-points, 4 steps): 11 s on 4 vCPUs (AMD EPYC)"}], "GGAs with dispersion forces": [{"method": "BEEF-vdW's bands alone, averaged over about 0.1 eV", "program": "VASP 6.6.1", "values": {"Sommerfeld coefficient": 4.49}, "minus_measured": {"Sommerfeld coefficient": 0.99}, "volume_above_measured_percent": 7.2}, {"method": "optB86b-vdW's bands alone, averaged over about 0.1 eV", "program": "VASP 6.6.1", "values": {"Sommerfeld coefficient": 5.65}, "minus_measured": {"Sommerfeld coefficient": 2.15}, "volume_above_measured_percent": 1.4}, {"method": "optB88-vdW's bands alone, averaged over about 0.1 eV", "program": "VASP 6.6.1", "values": {"Sommerfeld coefficient": 5.29}, "minus_measured": {"Sommerfeld coefficient": 1.79}, "volume_above_measured_percent": 3.6}, {"method": "PBE+D3's bands alone, averaged over about 0.1 eV", "program": "our DFT code", "values": {"Sommerfeld coefficient": 5.73}, "minus_measured": {"Sommerfeld coefficient": 2.23}, "volume_above_measured_percent": 0.2, "vCPU_hours": 0.036, "longest_run": "Our DFT code, PBE+D3 relaxation (4 atoms, 3,456 k-points, 4 steps): 11 s on 4 vCPUs (AMD EPYC)"}, {"method": "rev-vdW-DF2's bands alone, averaged over about 0.1 eV", "program": "VASP 6.6.1", "values": {"Sommerfeld coefficient": 5.65}, "minus_measured": {"Sommerfeld coefficient": 2.15}, "volume_above_measured_percent": 1.9}, {"method": "revPBE+D3's bands alone, averaged over about 0.1 eV", "program": "our DFT code", "values": {"Sommerfeld coefficient": 5.61}, "minus_measured": {"Sommerfeld coefficient": 2.11}, "volume_above_measured_percent": -1.4, "vCPU_hours": 0.038, "longest_run": "Our DFT code, revPBE+D3 relaxation (4 atoms, 3,456 k-points, 4 steps): 11 s on 4 vCPUs (AMD EPYC)"}, {"method": "rVV10's bands alone, averaged over about 0.1 eV", "program": "VASP 6.6.1", "values": {"Sommerfeld coefficient": 5.62}, "minus_measured": {"Sommerfeld coefficient": 2.12}, "volume_above_measured_percent": 6.7}, {"method": "vdW-DF-cx's bands alone, averaged over about 0.1 eV", "program": "VASP 6.6.1", "values": {"Sommerfeld coefficient": 5.79}, "minus_measured": {"Sommerfeld coefficient": 2.29}, "volume_above_measured_percent": -0.3}, {"method": "vdW-DF2's bands alone, averaged over about 0.1 eV", "program": "VASP 6.6.1", "values": {"Sommerfeld coefficient": 3.82}, "minus_measured": {"Sommerfeld coefficient": 0.32}, "volume_above_measured_percent": 14.4}, {"method": "vdW-DF3-opt2's bands alone, averaged over about 0.1 eV", "program": "VASP 6.6.1", "values": {"Sommerfeld coefficient": 5.68}, "minus_measured": {"Sommerfeld coefficient": 2.18}, "volume_above_measured_percent": 1.5}], "meta-GGAs": [{"method": "LAK's bands alone, averaged over about 0.1 eV", "program": "VASP 6.6.1", "values": {"Sommerfeld coefficient": 2.72}, "minus_measured": {"Sommerfeld coefficient": -0.78}, "volume_above_measured_percent": 8.9}, {"method": "MS2's bands alone, averaged over about 0.1 eV", "program": "VASP 6.6.1", "values": {"Sommerfeld coefficient": 6.14}, "minus_measured": {"Sommerfeld coefficient": 2.64}, "volume_above_measured_percent": 0.0}, {"method": "OFR2's bands alone, averaged over about 0.1 eV", "program": "VASP 6.6.1", "values": {"Sommerfeld coefficient": 5.74}, "minus_measured": {"Sommerfeld coefficient": 2.24}, "volume_above_measured_percent": -0.2}, {"method": "r²SCAN's bands alone, averaged over about 0.1 eV", "program": "our DFT code", "values": {"Sommerfeld coefficient": 4.69}, "minus_measured": {"Sommerfeld coefficient": 1.19}, "volume_above_measured_percent": 1.5, "vCPU_hours": 0.039, "longest_run": "Our DFT code, r²SCAN relaxation (4 atoms, 3,456 k-points, 4 steps): 13 s on 4 vCPUs (AMD EPYC)"}, {"method": "r²SCAN's bands alone, averaged over about 0.1 eV", "program": "VASP 6.6.1", "values": {"Sommerfeld coefficient": 4.63}, "minus_measured": {"Sommerfeld coefficient": 1.13}, "volume_above_measured_percent": 1.9}, {"method": "r²SCAN's bands alone, averaged over about 0.1 eV", "program": "ABINIT 10.8.3", "values": {"Sommerfeld coefficient": 4.26}, "minus_measured": {"Sommerfeld coefficient": 0.76}, "volume_above_measured_percent": 3.0}, {"method": "r²SCAN+D3's bands alone, averaged over about 0.1 eV", "program": "our DFT code", "values": {"Sommerfeld coefficient": 4.77}, "minus_measured": {"Sommerfeld coefficient": 1.27}, "volume_above_measured_percent": -0.4, "vCPU_hours": 0.039, "longest_run": "Our DFT code, r²SCAN+D3 relaxation (4 atoms, 3,456 k-points, 4 steps): 9 s on 4 vCPUs (AMD EPYC)"}, {"method": "r²SCAN+D4's bands alone, averaged over about 0.1 eV", "program": "our DFT code", "values": {"Sommerfeld coefficient": 4.73}, "minus_measured": {"Sommerfeld coefficient": 1.23}, "volume_above_measured_percent": 0.7, "vCPU_hours": 0.037, "longest_run": "Our DFT code, r²SCAN+D4 relaxation (4 atoms, 3,456 k-points, 2 steps): 7 s on 4 vCPUs (AMD EPYC)"}, {"method": "r²SCAN+rVV10's bands alone, averaged over about 0.1 eV", "program": "our DFT code", "values": {"Sommerfeld coefficient": 4.9}, "minus_measured": {"Sommerfeld coefficient": 1.4}, "volume_above_measured_percent": 0.0, "vCPU_hours": 0.053, "longest_run": "Our DFT code, r²SCAN+rVV10 single point with band energies (4 atoms, 686 k-points, bands at 140 k-points): 6 s on 4 vCPUs (AMD EPYC)"}, {"method": "SCAN's bands alone, averaged over about 0.1 eV", "program": "VASP 6.6.1", "values": {"Sommerfeld coefficient": 5.38}, "minus_measured": {"Sommerfeld coefficient": 1.88}, "volume_above_measured_percent": -0.1}]}, "without_a_value": [{"methods": ["revTPSS in VASP"], "why": "Our set-up doesn't run it."}, {"methods": ["r²SCAN-L in VASP"], "why": "Our set-up doesn't run it."}]}